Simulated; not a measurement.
{"formula": "MoO3", "space_group": "Pnma", "property": "permittivity and refractive index", "units": {}, "notes": ["An index that is measured with visible or near-infrared light lies above its long-wavelength limit, and the more so the nearer the light is to the gap.", "The starting structure is a measured one from the Crystallography Open Database, with 16 atoms in the primitive cell.", "The ground states with a U are in PBE+U (U = 4.38 eV on Mo).", "A method without structure_from relaxed the crystal itself. Its time sums all of its runs on this crystal, with any search of magnetic orders. A method with structure_from starts from that ground state, whose runs its time leaves out, and so does one with relaxed_again_from, which then relaxes the crystal by its own method. Runs on elements and free atoms, which many crystals share, are mostly left out too. Machines differ, so like runs' times can differ severalfold. K-points are counted before symmetry."], "notes_on_several_methods": [{"methods": ["B3LYP, of the electrons alone, at long wavelengths", "HSE06+D3, of the electrons alone, at long wavelengths", "HSE06, of the electrons alone, at long wavelengths", "HSEsol, of the electrons alone, at long wavelengths", "PBE0, of the electrons alone, at long wavelengths", "r²SCAN0, of the electrons alone, at long wavelengths", "r²SCANh, of the electrons alone, at long wavelengths"], "note": "The force constants come from a coarser k-mesh than usual, and are corrected by the change that r²SCAN shows between the two."}], "caution": "Some of these results are doubtful; see the notes after them.", "measured": [{"quantity": "refractive index along a", "value": 1.99, "conditions": "for light polarised along a, at 900 nm, by spectroscopic ellipsometry", "source": "quoted by Debnath and Saha, RSC Advances, 2026", "remark": "In this crystal's measurements, a, b and c should be those of about 13.86, 3.70 and 3.96 Å. They haven't been renamed to suit the calculated cell, which may name its axes otherwise, as may the papers."}], "calculated": {"the local density approximation": [{"method": "LDA, of the electrons alone, at long wavelengths", "program": "dft", "structure_from": "LDA", "calculation": "the dielectric response", "qualified_as": {"refractive index along a": "not at the measured wavelength"}, "values": {"refractive index along a": 2.13}, "vCPU_hours": 0.56, "longest_run": "LDA DFPT Γ-point phonons, permittivity and Born charges with their ground state (16 atoms, 100 k-points, 400-point k-mesh for the field's response in a reduced basis): 2.1 min on 16 vCPUs (AMD EPYC)"}], "GGAs": [{"method": "BLYP, of the electrons alone, at long wavelengths", "program": "dft", "structure_from": "BLYP", "calculation": "the dielectric response", "qualified_as": {"refractive index along a": "not at the measured wavelength"}, "caution": "Some of these results are doubtful; see the notes after them.", "values": {"refractive index along a": 1.45}, "vCPU_hours": 0.44, "longest_run": "BLYP DFPT Γ-point phonons, permittivity and Born charges with their ground state (16 atoms, 48 k-points, 192-point k-mesh for the field's response in a reduced basis): 99 s on 16 vCPUs (AMD EPYC)", "notes_on_the_results": {"notes": ["Its layers, chains or molecules are all but unbound in this functional, so its volume probably depends on where the relaxation stopped."]}}, {"method": "PBE, of the electrons alone, at long wavelengths", "program": "dft", "structure_from": "PBE", "calculation": "the dielectric response", "qualified_as": {"refractive index along a": "not at the measured wavelength"}, "caution": "Some of these results are doubtful; see the notes after them.", "values": {"refractive index along a": 1.78}, "vCPU_hours": 0.3, "longest_run": "PBE DFPT Γ-point phonons, permittivity and Born charges with their ground state (16 atoms, 64 k-points, 128-point k-mesh for the field's response in a reduced basis): 67 s on 16 vCPUs (AMD EPYC)"}, {"method": "PBEsol, of the electrons alone, at long wavelengths", "program": "dft", "structure_from": "PBEsol", "calculation": "the dielectric response", "qualified_as": {"refractive index along a": "not at the measured wavelength"}, "caution": "Some of these results are doubtful; see the notes after them.", "values": {"refractive index along a": 1.91}, "vCPU_hours": 0.29, "longest_run": "PBEsol DFPT Γ-point phonons, permittivity and Born charges with their ground state (16 atoms, 64 k-points, 128-point k-mesh for the field's response in a reduced basis): 66 s on 16 vCPUs (AMD EPYC)"}, {"method": "revPBE, of the electrons alone, at long wavelengths", "program": "dft", "structure_from": "revPBE", "calculation": "the dielectric response", "qualified_as": {"refractive index along a": "not at the measured wavelength"}, "caution": "Some of these results are doubtful; see the notes after them.", "values": {"refractive index along a": 1.62}, "vCPU_hours": 0.29, "longest_run": "revPBE DFPT Γ-point phonons, permittivity and Born charges with their ground state (16 atoms, 36 k-points, 192-point k-mesh for the field's response in a reduced basis): 66 s on 16 vCPUs (AMD EPYC)", "notes_on_the_results": {"notes": ["Its layers, chains or molecules are all but unbound in this functional, so its volume probably depends on where the relaxation stopped."]}}, {"method": "RPBE, of the electrons alone, at long wavelengths", "program": "dft", "structure_from": "RPBE", "calculation": "the dielectric response", "qualified_as": {"refractive index along a": "not at the measured wavelength"}, "caution": "Some of these results are doubtful; see the notes after them.", "values": {"refractive index along a": 1.67}, "vCPU_hours": 0.29, "longest_run": "RPBE DFPT Γ-point phonons, permittivity and Born charges with their ground state (16 atoms, 40 k-points, 160-point k-mesh for the field's response in a reduced basis): 66 s on 16 vCPUs (AMD EPYC)", "notes_on_the_results": {"notes": ["Its layers, chains or molecules are all but unbound in this functional, so its volume probably depends on where the relaxation stopped."]}}], "GGAs with dispersion forces": [{"method": "PBE+D3, of the electrons alone, at long wavelengths", "program": "dft", "structure_from": "PBE+D3", "calculation": "the dielectric response", "qualified_as": {"refractive index along a": "not at the measured wavelength"}, "caution": "Some of these results are doubtful; see the notes after them.", "values": {"refractive index along a": 2.02}, "vCPU_hours": 0.36, "longest_run": "PBE+D3 DFPT Γ-point phonons, permittivity and Born charges with their ground state (16 atoms, 72 k-points, 288-point k-mesh for the field's response in a reduced basis): 81 s on 16 vCPUs (AMD EPYC)"}, {"method": "revPBE+D3, of the electrons alone, at long wavelengths", "program": "dft", "structure_from": "revPBE+D3", "calculation": "the dielectric response", "qualified_as": {"refractive index along a": "not at the measured wavelength"}, "caution": "Some of these results are doubtful; see the notes after them.", "values": {"refractive index along a": 2.04}, "vCPU_hours": 0.34, "longest_run": "revPBE+D3 DFPT Γ-point phonons, permittivity and Born charges with their ground state (16 atoms, 72 k-points, 288-point k-mesh for the field's response in a reduced basis): 76 s on 16 vCPUs (AMD EPYC)"}], "meta-GGAs": [{"method": "r²SCAN+D3, of the electrons alone, at long wavelengths", "program": "dft", "structure_from": "r²SCAN+D3", "calculation": "the dielectric response", "qualified_as": {"refractive index along a": "not at the measured wavelength"}, "caution": "Some of these results are doubtful; see the notes after them.", "values": {"refractive index along a": 2.02}, "vCPU_hours": 0.87, "longest_run": "r²SCAN+D3 DFPT Γ-point phonons, permittivity and Born charges with their ground state (16 atoms, 50 k-points, 144-point k-mesh for the field's response in a reduced basis): 3.3 min on 16 vCPUs (AMD EPYC)"}, {"method": "r²SCAN, of the electrons alone, at long wavelengths", "program": "dft", "structure_from": "r²SCAN+rVV10", "calculation": "the dielectric response", "qualified_as": {"refractive index along a": "not at the measured wavelength"}, "values": {"refractive index along a": 2.04}, "vCPU_hours": 1.3, "longest_run": "r²SCAN+rVV10 finite-difference Γ-point phonons with their ground state (16 atoms, 50 k-points): 2.6 min on 16 vCPUs (AMD EPYC)"}, {"method": "r²SCAN, of the electrons alone, at long wavelengths", "program": "dft", "structure_from": "r²SCAN", "calculation": "the dielectric response", "qualified_as": {"refractive index along a": "not at the measured wavelength"}, "values": {"refractive index along a": 1.97}, "vCPU_hours": 1.9, "longest_run": "r²SCAN DFPT Γ-point phonons, permittivity and Born charges with their ground state (16 atoms, 50 k-points, 144-point k-mesh for the field's response in a reduced basis): 7.1 min on 16 vCPUs (Intel Xeon)"}, {"method": "r²SCAN, of the electrons alone, at long wavelengths", "program": "dft", "structure_from": "r²SCAN+D4", "calculation": "the dielectric response", "qualified_as": {"refractive index along a": "not at the measured wavelength"}, "values": {"refractive index along a": 2.01}, "vCPU_hours": 0.96, "longest_run": "r²SCAN DFPT permittivity and Born charges with their ground state (16 atoms, 50 k-points, 144-point k-mesh for the field's response in a reduced basis): 2.1 min on 16 vCPUs (AMD EPYC)"}], "functionals with a Hubbard U": [{"method": "PBE+U, of the electrons alone, at long wavelengths", "program": "dft", "structure_from": "PBE+U", "calculation": "the dielectric response", "qualified_as": {"refractive index along a": "not at the measured wavelength"}, "caution": "Some of these results are doubtful; see the notes after them.", "values": {"refractive index along a": 1.79}, "vCPU_hours": 0.44, "longest_run": "PBE+U DFPT Γ-point phonons, permittivity and Born charges with their ground state (16 atoms, 64 k-points, 128-point k-mesh for the field's response in a reduced basis): 98 s on 16 vCPUs (AMD EPYC)"}], "hybrid functionals": [{"method": "B3LYP, of the electrons alone, at long wavelengths", "program": "dft", "structure_from": "B3LYP", "calculation": "the dielectric response", "qualified_as": {"refractive index along a": "not at the measured wavelength"}, "caution": "Some of these results are doubtful; see the notes after them.", "values": {"refractive index along a": 1.73}, "vCPU_hours": 6.5, "longest_run": "B3LYP DFPT Γ-point phonons with their ground state (16 atoms, 18 k-points): 16 min on 16 vCPUs (AMD EPYC)"}, {"method": "HSE06+D3, of the electrons alone, at long wavelengths", "program": "dft", "structure_from": "HSE06+D3", "calculation": "the dielectric response", "qualified_as": {"refractive index along a": "not at the measured wavelength"}, "caution": "Some of these results are doubtful; see the notes after them.", "values": {"refractive index along a": 1.94}, "vCPU_hours": 5.2, "longest_run": "HSE06 DFPT permittivity and Born charges with their ground state (16 atoms, 16 k-points): 6.8 min on 16 vCPUs (Intel Xeon)"}, {"method": "HSE06, of the electrons alone, at long wavelengths", "program": "dft", "structure_from": "HSE06", "calculation": "the dielectric response", "qualified_as": {"refractive index along a": "not at the measured wavelength"}, "caution": "Some of these results are doubtful; see the notes after them.", "values": {"refractive index along a": 1.74}, "vCPU_hours": 5.7, "longest_run": "HSE06 DFPT Γ-point phonons with their ground state (16 atoms, 18 k-points): 9.4 min on 16 vCPUs (AMD EPYC)"}, {"method": "HSEsol, of the electrons alone, at long wavelengths", "program": "dft", "structure_from": "HSEsol", "calculation": "the dielectric response", "qualified_as": {"refractive index along a": "not at the measured wavelength"}, "caution": "Some of these results are doubtful; see the notes after them.", "values": {"refractive index along a": 1.84}, "vCPU_hours": 5.4, "longest_run": "HSEsol DFPT Γ-point phonons with their ground state (16 atoms, 30 k-points): 11 min on 16 vCPUs (AMD EPYC)"}, {"method": "PBE0, of the electrons alone, at long wavelengths", "program": "dft", "structure_from": "PBE0", "calculation": "the dielectric response", "qualified_as": {"refractive index along a": "not at the measured wavelength"}, "caution": "Some of these results are doubtful; see the notes after them.", "values": {"refractive index along a": 1.74}, "vCPU_hours": 4.6, "longest_run": "PBE0 DFPT Γ-point phonons with their ground state (16 atoms, 18 k-points): 7.1 min on 16 vCPUs (AMD EPYC)"}, {"method": "r²SCAN+rVV10 with independent particles and HSE06's gap, at 589 nm", "program": "dft", "structure_from": "r²SCAN+rVV10", "calculation": "an absorption spectrum", "qualified_as": {"refractive index": "a mean over directions; not at the measured wavelength"}, "values": {"refractive index": 2.41}, "vCPU_hours": 0.41, "longest_run": "r²SCAN+rVV10 single point with independent-particle optics (16 atoms, 84 k-points, 65 empty bands): 3.1 min on 4 vCPUs (AMD EPYC)", "time_is_shared_with": ["r²SCAN+rVV10 with independent particles and HSE06's gap, at long wavelengths"]}, {"method": "r²SCAN+rVV10 with independent particles and HSE06's gap, at long wavelengths", "program": "dft", "structure_from": "r²SCAN+rVV10", "calculation": "an absorption spectrum", "qualified_as": {"refractive index": "a mean over directions; not at the measured wavelength"}, "values": {"refractive index": 2.32}, "vCPU_hours": 0.41, "longest_run": "r²SCAN+rVV10 single point with independent-particle optics (16 atoms, 84 k-points, 65 empty bands): 3.1 min on 4 vCPUs (AMD EPYC)", "time_is_shared_with": ["r²SCAN+rVV10 with independent particles and HSE06's gap, at 589 nm"]}, {"method": "r²SCAN0, of the electrons alone, at long wavelengths", "program": "dft", "structure_from": "r²SCAN0", "calculation": "the dielectric response", "qualified_as": {"refractive index along a": "not at the measured wavelength"}, "caution": "Some of these results are doubtful; see the notes after them.", "values": {"refractive index along a": 1.89}, "vCPU_hours": 6.1, "longest_run": "r²SCAN0 DFPT Γ-point phonons with their ground state (16 atoms, 18 k-points): 9.5 min on 16 vCPUs (AMD EPYC)"}, {"method": "r²SCANh, of the electrons alone, at long wavelengths", "program": "dft", "structure_from": "r²SCANh", "calculation": "the dielectric response", "qualified_as": {"refractive index along a": "not at the measured wavelength"}, "caution": "Some of these results are doubtful; see the notes after them.", "values": {"refractive index along a": 1.93}, "vCPU_hours": 7.7, "longest_run": "r²SCANh DFPT Γ-point phonons with their ground state (16 atoms, 18 k-points): 18 min on 16 vCPUs (AMD EPYC)"}]}, "without_a_value": [{"methods": ["a repeat of the dielectric response, on r²SCAN+rVV10"], "why": "It ran, and gave no value of this that we count. Its report says: The second code's response to finite fields didn't converge."}], "notes_on_the_results": {"notes_on_several_methods": [{"methods": ["BLYP, of the electrons alone, at long wavelengths", "PBE, of the electrons alone, at long wavelengths", "revPBE, of the electrons alone, at long wavelengths", "RPBE, of the electrons alone, at long wavelengths", "PBE+U, of the electrons alone, at long wavelengths", "B3LYP, of the electrons alone, at long wavelengths", "HSE06, of the electrons alone, at long wavelengths", "PBE0, of the electrons alone, at long wavelengths"], "note": "Its relaxation moved far from the starting structure, so its bonding may differ from the real crystal's."}, {"methods": ["BLYP, of the electrons alone, at long wavelengths", "PBE, of the electrons alone, at long wavelengths", "PBEsol, of the electrons alone, at long wavelengths", "revPBE, of the electrons alone, at long wavelengths", "RPBE, of the electrons alone, at long wavelengths", "PBE+U, of the electrons alone, at long wavelengths", "B3LYP, of the electrons alone, at long wavelengths", "HSE06, of the electrons alone, at long wavelengths", "HSEsol, of the electrons alone, at long wavelengths", "PBE0, of the electrons alone, at long wavelengths"], "note": "The lowest frequency is too near zero to tell whether the crystal would distort, since for such a vibration a real one under 20 cm⁻¹ can't be told from an imaginary one."}, {"methods": ["PBE+D3, of the electrons alone, at long wavelengths", "revPBE+D3, of the electrons alone, at long wavelengths", "r²SCAN+D3, of the electrons alone, at long wavelengths", "HSE06+D3, of the electrons alone, at long wavelengths"], "note": "D3's coefficients change steeply with this crystal's size, which may have given it a false cell, energy, modulus or magnetic order."}, {"methods": ["B3LYP, of the electrons alone, at long wavelengths", "HSE06+D3, of the electrons alone, at long wavelengths", "HSE06, of the electrons alone, at long wavelengths", "HSEsol, of the electrons alone, at long wavelengths", "PBE0, of the electrons alone, at long wavelengths", "r²SCAN0, of the electrons alone, at long wavelengths", "r²SCANh, of the electrons alone, at long wavelengths"], "note": "The field's k-mesh was a little too coarse. So the response is corrected by two thirds of the change that r²SCAN shows from that mesh to a converged one, since HSE06's electronic permittivity changed by about that share in our tests."}]}}